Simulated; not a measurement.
{"formula": "BaAl4Se7", "space_group": "Pc", "property": "cell", "units": {"volume": "Å³ per atom", "a": "Å", "b": "Å", "c": "Å", "β": "degrees"}, "notes": ["The measured volume is a single paper's, mostly at room temperature, and other papers' can differ from it by 1 or 2%.", "A calculated cell leaves out zero-point and thermal expansion, unless its method names them.", "The starting structure is a measured one from the Crystallography Open Database, with 24 atoms in the primitive cell.", "The measured cell has been carried to the calculated one's setting, which needn't be its paper's.", "A method without structure_from relaxed the crystal itself. Its time sums all of its runs on this crystal, with any search of magnetic orders. A method with structure_from starts from that ground state, whose runs its time leaves out, and so does one with relaxed_again_from, which then relaxes the crystal by its own method. Runs on elements and free atoms, which many crystals share, are mostly left out too. Machines differ, so like runs' times can differ severalfold. K-points are counted before symmetry."], "measured": [{"quantity": "volume", "value": 25.31, "conditions": "at 93 K", "source": "Mei et al., Dalton Transactions, 2011; COD 7015593"}, {"quantity": "a", "value": 7.556, "conditions": "at 93 K", "source": "Mei et al., Dalton Transactions, 2011; COD 7015593"}, {"quantity": "b", "value": 6.452, "conditions": "at 93 K", "source": "Mei et al., Dalton Transactions, 2011; COD 7015593"}, {"quantity": "c", "value": 14.574, "conditions": "at 93 K", "source": "Mei et al., Dalton Transactions, 2011; COD 7015593"}, {"quantity": "β", "value": 121.23, "conditions": "at 93 K", "source": "Mei et al., Dalton Transactions, 2011; COD 7015593"}], "calculated": {"the local density approximation": [{"method": "LDA", "program": "our DFT code", "values": {"volume": 24.91, "a": 7.547, "b": 6.422, "c": 14.439, "β": 121.33}, "minus_measured": {"volume": -0.4, "a": -0.009, "b": -0.03, "c": -0.135, "β": 0.1}, "volume_above_measured_percent": -1.6, "vCPU_hours": 0.48, "longest_run": "Our DFT code, LDA relaxation (24 atoms, 18 k-points, 7 steps): 44 s on 16 vCPUs (Intel Xeon)"}], "GGAs": [{"method": "AM05", "program": "VASP 6.6.1", "values": {"volume": 26.57, "a": 7.662, "b": 6.565, "c": 14.8, "β": 121.06}, "minus_measured": {"volume": 1.26, "a": 0.106, "b": 0.113, "c": 0.226, "β": -0.17}, "volume_above_measured_percent": 5.0}, {"method": "BLYP", "program": "our DFT code", "values": {"volume": 29.55, "a": 7.865, "b": 6.81, "c": 15.391, "β": 120.63}, "minus_measured": {"volume": 4.24, "a": 0.309, "b": 0.358, "c": 0.817, "β": -0.6}, "volume_above_measured_percent": 16.7, "vCPU_hours": 0.5, "longest_run": "Our DFT code, BLYP relaxation (24 atoms, 18 k-points, 9 steps): 62 s on 16 vCPUs (Intel Xeon)"}, {"method": "PBE", "program": "VASP 6.6.1", "values": {"volume": 27.52, "a": 7.737, "b": 6.641, "c": 14.989, "β": 120.95}, "minus_measured": {"volume": 2.21, "a": 0.181, "b": 0.189, "c": 0.415, "β": -0.28}, "volume_above_measured_percent": 8.7}, {"method": "PBE", "program": "our DFT code", "values": {"volume": 27.52, "a": 7.739, "b": 6.632, "c": 15.001, "β": 120.91}, "minus_measured": {"volume": 2.21, "a": 0.183, "b": 0.18, "c": 0.427, "β": -0.32}, "volume_above_measured_percent": 8.7, "vCPU_hours": 0.36, "longest_run": "Our DFT code, PBE single point with band energies (24 atoms, 18 k-points, bands at 14 k-points): 32 s on 4 vCPUs (AMD EPYC)"}, {"method": "PBEsol", "program": "our DFT code", "values": {"volume": 25.87, "a": 7.626, "b": 6.498, "c": 14.65, "β": 121.2}, "minus_measured": {"volume": 0.56, "a": 0.07, "b": 0.046, "c": 0.076, "β": -0.03}, "volume_above_measured_percent": 2.2, "vCPU_hours": 0.39, "longest_run": "Our DFT code, PBEsol relaxation (24 atoms, 18 k-points, 6 steps): 36 s on 16 vCPUs (AMD EPYC)"}, {"method": "PBEsol", "program": "VASP 6.6.1", "values": {"volume": 25.88, "a": 7.625, "b": 6.504, "c": 14.638, "β": 121.19}, "minus_measured": {"volume": 0.57, "a": 0.069, "b": 0.052, "c": 0.064, "β": -0.04}, "volume_above_measured_percent": 2.2}, {"method": "revPBE", "program": "our DFT code", "values": {"volume": 28.72, "a": 7.813, "b": 6.739, "c": 15.23, "β": 120.74}, "minus_measured": {"volume": 3.41, "a": 0.257, "b": 0.287, "c": 0.656, "β": -0.49}, "volume_above_measured_percent": 13.5, "vCPU_hours": 0.32, "longest_run": "Our DFT code, revPBE single point (24 atoms, 18 k-points, spin-polarised): 29 s on 4 vCPUs (AMD EPYC)"}, {"method": "RPBE", "program": "our DFT code", "values": {"volume": 29.1, "a": 7.84, "b": 6.773, "c": 15.3, "β": 120.73}, "minus_measured": {"volume": 3.79, "a": 0.284, "b": 0.321, "c": 0.726, "β": -0.5}, "volume_above_measured_percent": 15.0, "vCPU_hours": 0.36, "longest_run": "Our DFT code, RPBE single point (24 atoms, 18 k-points, spin-polarised): 29 s on 4 vCPUs (AMD EPYC)"}], "GGAs with dispersion forces": [{"method": "BEEF-vdW", "program": "VASP 6.6.1", "values": {"volume": 27.72, "a": 7.765, "b": 6.658, "c": 15.012, "β": 121.01}, "minus_measured": {"volume": 2.41, "a": 0.209, "b": 0.206, "c": 0.438, "β": -0.22}, "volume_above_measured_percent": 9.5}, {"method": "optB86b-vdW", "program": "VASP 6.6.1", "values": {"volume": 26.26, "a": 7.666, "b": 6.535, "c": 14.709, "β": 121.22}, "minus_measured": {"volume": 0.95, "a": 0.11, "b": 0.083, "c": 0.135, "β": -0.01}, "volume_above_measured_percent": 3.7}, {"method": "optB88-vdW", "program": "VASP 6.6.1", "values": {"volume": 26.67, "a": 7.7, "b": 6.571, "c": 14.788, "β": 121.21}, "minus_measured": {"volume": 1.36, "a": 0.144, "b": 0.119, "c": 0.214, "β": -0.02}, "volume_above_measured_percent": 5.3}, {"method": "PBE+D3", "program": "our DFT code", "values": {"volume": 25.81, "a": 7.627, "b": 6.493, "c": 14.628, "β": 121.23}, "minus_measured": {"volume": 0.5, "a": 0.071, "b": 0.041, "c": 0.054, "β": 0.0}, "volume_above_measured_percent": 2.0, "vCPU_hours": 0.3, "longest_run": "Our DFT code, PBE+D3 single point with band energies (24 atoms, 18 k-points, bands at 18 k-points): 29 s on 4 vCPUs (AMD EPYC)"}, {"method": "rev-vdW-DF2", "program": "VASP 6.6.1", "values": {"volume": 26.31, "a": 7.672, "b": 6.54, "c": 14.719, "β": 121.22}, "minus_measured": {"volume": 1.0, "a": 0.116, "b": 0.088, "c": 0.145, "β": -0.01}, "volume_above_measured_percent": 3.9}, {"method": "revPBE+D3", "program": "our DFT code", "values": {"volume": 25.33, "a": 7.591, "b": 6.451, "c": 14.526, "β": 121.28}, "minus_measured": {"volume": 0.02, "a": 0.035, "b": -0.001, "c": -0.048, "β": 0.05}, "volume_above_measured_percent": 0.1, "vCPU_hours": 0.37, "longest_run": "Our DFT code, revPBE+D3 single point (24 atoms, 18 k-points, spin-polarised): 28 s on 4 vCPUs (AMD EPYC)"}, {"method": "rVV10", "program": "VASP 6.6.1", "values": {"volume": 27.14, "a": 7.744, "b": 6.609, "c": 14.876, "β": 121.18}, "minus_measured": {"volume": 1.83, "a": 0.188, "b": 0.157, "c": 0.302, "β": -0.05}, "volume_above_measured_percent": 7.2}, {"method": "vdW-DF-cx", "program": "VASP 6.6.1", "values": {"volume": 25.92, "a": 7.639, "b": 6.506, "c": 14.642, "β": 121.25}, "minus_measured": {"volume": 0.61, "a": 0.083, "b": 0.054, "c": 0.068, "β": 0.02}, "volume_above_measured_percent": 2.4}, {"method": "vdW-DF2", "program": "VASP 6.6.1", "values": {"volume": 28.93, "a": 7.883, "b": 6.753, "c": 15.22, "β": 121.02}, "minus_measured": {"volume": 3.62, "a": 0.327, "b": 0.301, "c": 0.646, "β": -0.21}, "volume_above_measured_percent": 14.3}, {"method": "vdW-DF3-opt2", "program": "VASP 6.6.1", "values": {"volume": 26.09, "a": 7.654, "b": 6.522, "c": 14.674, "β": 121.25}, "minus_measured": {"volume": 0.78, "a": 0.098, "b": 0.07, "c": 0.1, "β": 0.02}, "volume_above_measured_percent": 3.1}], "meta-GGAs": [{"method": "LAK", "program": "VASP 6.6.1", "values": {"volume": 27.59, "a": 7.757, "b": 6.641, "c": 14.988, "β": 120.94}, "minus_measured": {"volume": 2.28, "a": 0.201, "b": 0.189, "c": 0.414, "β": -0.29}, "volume_above_measured_percent": 9.0}, {"method": "MS2", "program": "VASP 6.6.1", "values": {"volume": 26.7, "a": 7.679, "b": 6.547, "c": 14.855, "β": 120.9}, "minus_measured": {"volume": 1.39, "a": 0.123, "b": 0.095, "c": 0.281, "β": -0.33}, "volume_above_measured_percent": 5.5}, {"method": "revTPSS", "program": "VASP 6.6.1", "values": {"volume": 26.49, "a": 7.682, "b": 6.547, "c": 14.773, "β": 121.16}, "minus_measured": {"volume": 1.18, "a": 0.126, "b": 0.095, "c": 0.199, "β": -0.07}, "volume_above_measured_percent": 4.7}, {"method": "r²SCAN", "program": "our DFT code", "values": {"volume": 26.81, "a": 7.696, "b": 6.575, "c": 14.841, "β": 121.03}, "minus_measured": {"volume": 1.5, "a": 0.14, "b": 0.123, "c": 0.267, "β": -0.2}, "volume_above_measured_percent": 5.9, "vCPU_hours": 0.7, "longest_run": "Our DFT code, r²SCAN single point with band energies (24 atoms, 18 k-points, bands at 66 k-points): 70 s on 16 vCPUs (AMD EPYC)"}, {"method": "r²SCAN", "program": "VASP 6.6.1", "values": {"volume": 26.74, "a": 7.684, "b": 6.572, "c": 14.829, "β": 121}, "minus_measured": {"volume": 1.43, "a": 0.128, "b": 0.12, "c": 0.255, "β": -0.23}, "volume_above_measured_percent": 5.6}, {"method": "r²SCAN", "program": "ABINIT 10.8.3", "values": {"volume": 26.78, "a": 7.688, "b": 6.576, "c": 14.838, "β": 121.02}, "minus_measured": {"volume": 1.47, "a": 0.132, "b": 0.124, "c": 0.264, "β": -0.21}, "volume_above_measured_percent": 5.8}, {"method": "r²SCAN+D3", "program": "our DFT code", "values": {"volume": 26.12, "a": 7.645, "b": 6.52, "c": 14.696, "β": 121.15}, "minus_measured": {"volume": 0.81, "a": 0.089, "b": 0.068, "c": 0.122, "β": -0.08}, "volume_above_measured_percent": 3.2, "vCPU_hours": 0.35, "longest_run": "Our DFT code, r²SCAN+D3 single point with band energies (24 atoms, 18 k-points, bands at 55 k-points): 23 s on 16 vCPUs (AMD EPYC)"}, {"method": "r²SCAN+D4", "program": "our DFT code", "values": {"volume": 26.3, "a": 7.659, "b": 6.535, "c": 14.735, "β": 121.13}, "minus_measured": {"volume": 0.99, "a": 0.103, "b": 0.083, "c": 0.161, "β": -0.1}, "volume_above_measured_percent": 3.9, "vCPU_hours": 0.42, "longest_run": "Our DFT code, r²SCAN+D4 single point with band energies (24 atoms, 18 k-points, bands at 55 k-points): 35 s on 16 vCPUs (AMD EPYC)"}, {"method": "r²SCAN+rVV10", "program": "our DFT code", "values": {"volume": 26.17, "a": 7.652, "b": 6.523, "c": 14.704, "β": 121.17}, "minus_measured": {"volume": 0.86, "a": 0.096, "b": 0.071, "c": 0.13, "β": -0.06}, "volume_above_measured_percent": 3.4, "vCPU_hours": 0.5, "longest_run": "Our DFT code, r²SCAN+rVV10 single point with band energies (24 atoms, 18 k-points, bands at 55 k-points): 37 s on 16 vCPUs (AMD EPYC)"}, {"method": "r²SCAN-L", "program": "VASP 6.6.1", "values": {"volume": 26.6, "a": 7.674, "b": 6.565, "c": 14.798, "β": 121.1}, "minus_measured": {"volume": 1.29, "a": 0.118, "b": 0.113, "c": 0.224, "β": -0.13}, "volume_above_measured_percent": 5.1}, {"method": "SCAN", "program": "VASP 6.6.1", "values": {"volume": 26.59, "a": 7.673, "b": 6.565, "c": 14.798, "β": 121.11}, "minus_measured": {"volume": 1.28, "a": 0.117, "b": 0.113, "c": 0.224, "β": -0.12}, "volume_above_measured_percent": 5.1}], "hybrid functionals": [{"method": "B3LYP", "program": "our DFT code", "values": {"volume": 28.61, "a": 7.789, "b": 6.729, "c": 15.221, "β": 120.62}, "minus_measured": {"volume": 3.3, "a": 0.233, "b": 0.277, "c": 0.647, "β": -0.61}, "volume_above_measured_percent": 13.0, "vCPU_hours": 1.6, "longest_run": "Our DFT code, B3LYP relaxation (24 atoms, 8 k-points, 8 steps): 2.1 min on 16 vCPUs (AMD EPYC)"}, {"method": "HSE06", "program": "our DFT code", "values": {"volume": 26.98, "a": 7.689, "b": 6.584, "c": 14.902, "β": 120.88}, "minus_measured": {"volume": 1.67, "a": 0.133, "b": 0.132, "c": 0.328, "β": -0.35}, "volume_above_measured_percent": 6.6, "vCPU_hours": 1.1, "longest_run": "Our DFT code, HSE06 relaxation (24 atoms, 8 k-points, 6 steps): 72 s on 16 vCPUs (AMD EPYC)"}, {"method": "HSE06", "program": "VASP 6.6.1", "values": {"volume": 26.94, "a": 7.684, "b": 6.588, "c": 14.887, "β": 120.92}, "minus_measured": {"volume": 1.63, "a": 0.128, "b": 0.136, "c": 0.313, "β": -0.31}, "volume_above_measured_percent": 6.4}, {"method": "HSE06+D3", "program": "our DFT code", "values": {"volume": 25.06, "a": 7.554, "b": 6.431, "c": 14.479, "β": 121.24}, "minus_measured": {"volume": -0.25, "a": -0.002, "b": -0.021, "c": -0.095, "β": 0.01}, "volume_above_measured_percent": -1.0, "vCPU_hours": 1.6, "longest_run": "Our DFT code, r²SCAN+rVV10 single point with band energies (24 atoms, 18 k-points, bands at 57 k-points): 86 s on 16 vCPUs (Intel Xeon)"}, {"method": "HSEsol", "program": "our DFT code", "values": {"volume": 25.87, "a": 7.611, "b": 6.491, "c": 14.671, "β": 121.04}, "minus_measured": {"volume": 0.56, "a": 0.055, "b": 0.039, "c": 0.097, "β": -0.19}, "volume_above_measured_percent": 2.2, "vCPU_hours": 3.6, "longest_run": "Our DFT code, HSEsol relaxation (24 atoms, 8 k-points, 6 steps): 9.4 min on 16 vCPUs (AMD EPYC)"}, {"method": "PBE0", "program": "our DFT code", "values": {"volume": 26.92, "a": 7.687, "b": 6.579, "c": 14.888, "β": 120.89}, "minus_measured": {"volume": 1.61, "a": 0.131, "b": 0.127, "c": 0.314, "β": -0.34}, "volume_above_measured_percent": 6.3, "vCPU_hours": 1.0, "longest_run": "Our DFT code, PBE0 relaxation (24 atoms, 8 k-points, 6 steps): 80 s on 16 vCPUs (AMD EPYC)"}, {"method": "r²SCAN0", "program": "our DFT code", "values": {"volume": 26.56, "a": 7.667, "b": 6.552, "c": 14.8, "β": 120.99}, "minus_measured": {"volume": 1.25, "a": 0.111, "b": 0.1, "c": 0.226, "β": -0.24}, "volume_above_measured_percent": 4.9, "vCPU_hours": 1.4, "longest_run": "Our DFT code, r²SCAN0 relaxation (24 atoms, 8 k-points, 6 steps): 74 s on 16 vCPUs (AMD EPYC)"}, {"method": "r²SCANh", "program": "our DFT code", "values": {"volume": 26.72, "a": 7.682, "b": 6.565, "c": 14.834, "β": 120.99}, "minus_measured": {"volume": 1.41, "a": 0.126, "b": 0.113, "c": 0.26, "β": -0.24}, "volume_above_measured_percent": 5.6, "vCPU_hours": 1.8, "longest_run": "Our DFT code, r²SCANh single point with band energies (24 atoms, 18 k-points, bands at 2 k-points): 82 s on 32 vCPUs (Intel Xeon)"}]}, "without_a_value": [{"methods": ["OFR2 in VASP"], "why": "Our set-up doesn't run it."}]}